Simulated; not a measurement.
{"formula": "Rb2ZrF6", "space_group": "P-3m1", "property": "cell", "units": {"volume": "Å³ per atom", "a": "Å", "c": "Å"}, "notes": ["The measured volume is a single paper's, mostly at room temperature, and other papers' can differ from it by 1 or 2%.", "A calculated cell leaves out zero-point and thermal expansion, unless its method names them.", "The starting structure is a measured one from the Crystallography Open Database, with 9 atoms in the primitive cell.", "A method without structure_from relaxed the crystal itself. Its time sums all of its runs on this crystal, with any search of magnetic orders. A method with structure_from starts from that ground state, whose runs its time leaves out, and so does one with relaxed_again_from, which then relaxes the crystal by its own method. Runs on elements and free atoms, which many crystals share, are mostly left out too. Machines differ, so like runs' times can differ severalfold. K-points are counted before symmetry."], "measured": [{"quantity": "volume", "value": 17.6, "conditions": "at an unlisted temperature", "source": "Bode and Teufer, Zeitschrift für anorganische und allgemeine Chemie 283, 18, 1956; COD 1534286"}, {"quantity": "a", "value": 6.16, "conditions": "at an unlisted temperature", "source": "Bode and Teufer, Zeitschrift für anorganische und allgemeine Chemie 283, 18, 1956; COD 1534286"}, {"quantity": "c", "value": 4.82, "conditions": "at an unlisted temperature", "source": "Bode and Teufer, Zeitschrift für anorganische und allgemeine Chemie 283, 18, 1956; COD 1534286"}], "calculated": {"the local density approximation": [{"method": "LDA", "program": "our DFT code", "values": {"volume": 15.65, "a": 5.951, "c": 4.594}, "minus_measured": {"volume": -1.95, "a": -0.209, "c": -0.226}, "volume_above_measured_percent": -11.1, "vCPU_hours": 0.029, "longest_run": "Our DFT code, LDA relaxation (9 atoms, 80 k-points, 6 steps): 11 s on 4 vCPUs (Intel Xeon)"}], "GGAs": [{"method": "BLYP", "program": "our DFT code", "values": {"volume": 19.39, "a": 6.33, "c": 5.031}, "minus_measured": {"volume": 1.79, "a": 0.17, "c": 0.211}, "volume_above_measured_percent": 10.2, "vCPU_hours": 0.039, "longest_run": "Our DFT code, BLYP relaxation (9 atoms, 80 k-points, 9 steps): 18 s on 4 vCPUs (Intel Xeon)"}, {"method": "PBE", "program": "our DFT code", "values": {"volume": 18.67, "a": 6.26, "c": 4.953}, "minus_measured": {"volume": 1.07, "a": 0.1, "c": 0.133}, "volume_above_measured_percent": 6.1, "vCPU_hours": 0.031, "longest_run": "Our DFT code, PBE relaxation (9 atoms, 80 k-points, 9 steps): 9 s on 4 vCPUs (AMD EPYC)"}, {"method": "PBEsol", "program": "our DFT code", "values": {"volume": 17.27, "a": 6.118, "c": 4.794}, "minus_measured": {"volume": -0.33, "a": -0.042, "c": -0.026}, "volume_above_measured_percent": -1.9, "vCPU_hours": 0.023, "longest_run": "Our DFT code, PBEsol relaxation (9 atoms, 80 k-points, 6 steps): 6 s on 4 vCPUs (AMD EPYC)"}, {"method": "revPBE", "program": "our DFT code", "values": {"volume": 20.56, "a": 6.426, "c": 5.175}, "minus_measured": {"volume": 2.96, "a": 0.266, "c": 0.355}, "volume_above_measured_percent": 16.8, "vCPU_hours": 0.052, "longest_run": "Our DFT code, revPBE relaxation (9 atoms, 80 k-points, 12 steps): 25 s on 4 vCPUs (Intel Xeon)"}, {"method": "RPBE", "program": "our DFT code", "values": {"volume": 20.83, "a": 6.451, "c": 5.2}, "minus_measured": {"volume": 3.23, "a": 0.291, "c": 0.38}, "volume_above_measured_percent": 18.3, "vCPU_hours": 0.053, "longest_run": "Our DFT code, RPBE relaxation (9 atoms, 80 k-points, 10 steps): 22 s on 4 vCPUs (Intel Xeon)"}], "GGAs with dispersion forces": [{"method": "BEEF-vdW", "program": "VASP 6.6.1", "values": {"volume": 19.24, "a": 6.321, "c": 5.004}, "minus_measured": {"volume": 1.64, "a": 0.161, "c": 0.184}, "volume_above_measured_percent": 9.3}, {"method": "optB86b-vdW", "program": "VASP 6.6.1", "values": {"volume": 17.21, "a": 6.121, "c": 4.775}, "minus_measured": {"volume": -0.39, "a": -0.039, "c": -0.045}, "volume_above_measured_percent": -2.2}, {"method": "optB88-vdW", "program": "VASP 6.6.1", "values": {"volume": 17.18, "a": 6.12, "c": 4.766}, "minus_measured": {"volume": -0.42, "a": -0.04, "c": -0.054}, "volume_above_measured_percent": -2.4}, {"method": "PBE+D3", "program": "our DFT code", "values": {"volume": 17.81, "a": 6.181, "c": 4.844}, "minus_measured": {"volume": 0.21, "a": 0.021, "c": 0.024}, "volume_above_measured_percent": 1.2, "vCPU_hours": 0.036, "longest_run": "Our DFT code, PBE+D3 relaxation (9 atoms, 80 k-points, 6 steps): 12 s on 4 vCPUs (Intel Xeon)"}, {"method": "rev-vdW-DF2", "program": "VASP 6.6.1", "values": {"volume": 17.34, "a": 6.134, "c": 4.79}, "minus_measured": {"volume": -0.26, "a": -0.026, "c": -0.03}, "volume_above_measured_percent": -1.4}, {"method": "revPBE+D3", "program": "our DFT code", "values": {"volume": 18.68, "a": 6.271, "c": 4.936}, "minus_measured": {"volume": 1.08, "a": 0.111, "c": 0.116}, "volume_above_measured_percent": 6.1, "vCPU_hours": 0.032, "longest_run": "Our DFT code, revPBE+D3 relaxation (9 atoms, 80 k-points, 7 steps): 8 s on 4 vCPUs (AMD EPYC)"}, {"method": "rVV10", "program": "VASP 6.6.1", "values": {"volume": 17.23, "a": 6.134, "c": 4.759}, "minus_measured": {"volume": -0.37, "a": -0.026, "c": -0.061}, "volume_above_measured_percent": -2.1}, {"method": "vdW-DF-cx", "program": "VASP 6.6.1", "values": {"volume": 17.64, "a": 6.158, "c": 4.834}, "minus_measured": {"volume": 0.04, "a": -0.002, "c": 0.014}, "volume_above_measured_percent": 0.2}, {"method": "vdW-DF2", "program": "VASP 6.6.1", "values": {"volume": 18.21, "a": 6.241, "c": 4.858}, "minus_measured": {"volume": 0.61, "a": 0.081, "c": 0.038}, "volume_above_measured_percent": 3.4}, {"method": "vdW-DF3-opt2", "program": "VASP 6.6.1", "values": {"volume": 16.99, "a": 6.099, "c": 4.746}, "minus_measured": {"volume": -0.61, "a": -0.061, "c": -0.074}, "volume_above_measured_percent": -3.5}], "meta-GGAs": [{"method": "LAK", "program": "VASP 6.6.1", "values": {"volume": 16.78, "a": 6.082, "c": 4.715}, "minus_measured": {"volume": -0.82, "a": -0.078, "c": -0.105}, "volume_above_measured_percent": -4.6}, {"method": "MS2", "program": "VASP 6.6.1", "values": {"volume": 17.37, "a": 6.139, "c": 4.789}, "minus_measured": {"volume": -0.23, "a": -0.021, "c": -0.031}, "volume_above_measured_percent": -1.3}, {"method": "revTPSS", "program": "VASP 6.6.1", "values": {"volume": 18.2, "a": 6.219, "c": 4.892}, "minus_measured": {"volume": 0.6, "a": 0.059, "c": 0.072}, "volume_above_measured_percent": 3.4}, {"method": "r²SCAN", "program": "our DFT code", "values": {"volume": 17.22, "a": 6.127, "c": 4.768}, "minus_measured": {"volume": -0.38, "a": -0.033, "c": -0.052}, "volume_above_measured_percent": -2.1, "vCPU_hours": 0.04, "longest_run": "Our DFT code, r²SCAN single point (9 atoms, 80 k-points, spin-polarised): 11 s on 4 vCPUs (Intel Xeon)"}, {"method": "r²SCAN+D3", "program": "our DFT code", "values": {"volume": 16.86, "a": 6.087, "c": 4.728}, "minus_measured": {"volume": -0.74, "a": -0.073, "c": -0.092}, "volume_above_measured_percent": -4.2, "vCPU_hours": 0.043, "longest_run": "Our DFT code, r²SCAN+D3 single point (9 atoms, 80 k-points, spin-polarised): 11 s on 4 vCPUs (Intel Xeon)"}, {"method": "r²SCAN+D4", "program": "our DFT code", "values": {"volume": 17.04, "a": 6.107, "c": 4.748}, "minus_measured": {"volume": -0.56, "a": -0.053, "c": -0.072}, "volume_above_measured_percent": -3.2, "vCPU_hours": 0.048, "longest_run": "Our DFT code, r²SCAN+D4 single point (9 atoms, 80 k-points, spin-polarised): 12 s on 4 vCPUs (Intel Xeon)"}, {"method": "r²SCAN+rVV10", "program": "our DFT code", "values": {"volume": 16.62, "a": 6.064, "c": 4.698}, "minus_measured": {"volume": -0.98, "a": -0.096, "c": -0.122}, "volume_above_measured_percent": -5.5, "vCPU_hours": 0.066, "longest_run": "Our DFT code, r²SCAN+rVV10 relaxation (9 atoms, 80 k-points, 6 steps): 20 s on 4 vCPUs (AMD EPYC)"}], "hybrid functionals": [{"method": "B3LYP", "program": "our DFT code", "values": {"volume": 18.57, "a": 6.26, "c": 4.925}, "minus_measured": {"volume": 0.97, "a": 0.1, "c": 0.105}, "volume_above_measured_percent": 5.5, "vCPU_hours": 0.35, "longest_run": "Our DFT code, B3LYP relaxation (9 atoms, 36 k-points, 6 steps): 59 s on 16 vCPUs (AMD EPYC)"}, {"method": "HSE06", "program": "our DFT code", "values": {"volume": 18.1, "a": 6.211, "c": 4.875}, "minus_measured": {"volume": 0.5, "a": 0.051, "c": 0.055}, "volume_above_measured_percent": 2.8, "vCPU_hours": 0.44, "longest_run": "Our DFT code, HSE06 relaxation (9 atoms, 36 k-points, 5 steps): 80 s on 16 vCPUs (Intel Xeon)"}, {"method": "HSE06+D3", "program": "our DFT code", "values": {"volume": 16.99, "a": 6.098, "c": 4.749}, "minus_measured": {"volume": -0.61, "a": -0.062, "c": -0.071}, "volume_above_measured_percent": -3.4, "vCPU_hours": 0.79, "longest_run": "Our DFT code, HSE06+D3 relaxation (9 atoms, 36 k-points, 5 steps): 2.5 min on 16 vCPUs (Intel Xeon)"}, {"method": "HSEsol", "program": "our DFT code", "values": {"volume": 17.05, "a": 6.103, "c": 4.756}, "minus_measured": {"volume": -0.55, "a": -0.057, "c": -0.064}, "volume_above_measured_percent": -3.1, "vCPU_hours": 0.25, "longest_run": "Our DFT code, HSEsol relaxation (9 atoms, 36 k-points, 4 steps): 38 s on 16 vCPUs (Intel Xeon)"}, {"method": "PBE0", "program": "our DFT code", "values": {"volume": 18.09, "a": 6.21, "c": 4.874}, "minus_measured": {"volume": 0.49, "a": 0.05, "c": 0.054}, "volume_above_measured_percent": 2.8, "vCPU_hours": 0.38, "longest_run": "Our DFT code, PBE0 relaxation (9 atoms, 36 k-points, 5 steps): 62 s on 16 vCPUs (Intel Xeon)"}, {"method": "r²SCAN0", "program": "our DFT code", "values": {"volume": 17.04, "a": 6.109, "c": 4.746}, "minus_measured": {"volume": -0.56, "a": -0.051, "c": -0.074}, "volume_above_measured_percent": -3.2, "vCPU_hours": 0.4, "longest_run": "Our DFT code, r²SCAN0 relaxation (9 atoms, 36 k-points, 4 steps): 64 s on 16 vCPUs (Intel Xeon)"}, {"method": "r²SCANh", "program": "our DFT code", "values": {"volume": 17.17, "a": 6.122, "c": 4.76}, "minus_measured": {"volume": -0.43, "a": -0.038, "c": -0.06}, "volume_above_measured_percent": -2.5, "vCPU_hours": 0.23, "longest_run": "Our DFT code, r²SCANh relaxation (9 atoms, 36 k-points, 3 steps): 31 s on 16 vCPUs (Intel Xeon)"}]}, "without_a_value": [{"methods": ["AM05 in VASP"], "why": "It gave no result. The electrons did not reach self-consistency."}, {"methods": ["SCAN in VASP"], "why": "Our set-up doesn't run it."}, {"methods": ["r²SCAN-L in VASP"], "why": "Our set-up doesn't run it."}, {"methods": ["OFR2 in VASP"], "why": "Our set-up doesn't run it."}]}